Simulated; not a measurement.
{"formula": "YIr2", "space_group": "Fd-3m", "property": "formation and cohesive energy", "units": {"formation energy": "eV per atom", "cohesive energy": "eV per atom"}, "notes": ["A measured enthalpy of formation is usually for about 298 K, and from the elements in their standard states. It includes zero-point motion and the heat that the compound and its elements take up from 0 K, which a calculated formation energy leaves out.", "The measured volume is a single paper's, mostly at room temperature, and other papers' can differ from it by 1 or 2%.", "The starting structure is a measured one from the Crystallography Open Database, with 6 atoms in the primitive cell.", "A method without structure_from relaxed the crystal itself. Its time sums all of its runs on this crystal, with any search of magnetic orders. A method with structure_from starts from that ground state, whose runs its time leaves out, and so does one with relaxed_again_from, which then relaxes the crystal by its own method. Runs on elements and free atoms, which many crystals share, are mostly left out too. Machines differ, so like runs' times can differ severalfold. K-points are counted before symmetry."], "notes_on_several_methods": [{"methods": ["r²SCAN", "r²SCAN, corrected for spin–orbit coupling"], "note": "Its formation energy is from hcp Y (space group P6_3/mmc, ferromagnetic in r²SCAN, unlike the real metal; the moments lower it by about 40 meV per atom) and fcc Ir (space group Fm-3m)."}], "measured": [{"quantity": "enthalpy of formation", "value": -0.616, "conditions": "give or take 0.029, by direct-synthesis calorimetry, taken here to be of the form with space group Fd-3m", "source": "Selhaoui and Kleppa, Journal de Chimie Physique et de Physico-Chimie Biologique, 1993"}, {"quantity": "cohesive energy", "value": 6.67, "conditions": "as an enthalpy, which we made from the first enthalpy of formation above and the elements' measured enthalpies of atomisation at 298 K", "source": "for the elements, Li, A Compendium of Geochemistry, 2000, Table I-2, mostly from the NBS tables of 1982", "remark": "Vibrations, and the free atoms' spin–orbit coupling, usually put such a value below the cohesive energy that is calculated without them, most of all with light or with heavy elements."}], "calculated": {"learned potentials": [{"method": "MACE-MPA-0 (a learned potential that was trained on PBE), at its own relaxed structure and not DFT's", "program": "UPET 0.3.1; MACE 0.3.16; ASE 3.30", "values": {"formation energy": -0.797}, "minus_measured": {"formation energy": -0.181}, "vCPU_hours": 0.21, "longest_run": "The learned potentials MACE-MPA-0, PET-MAD, PET-OMat and PET-OMATPES, relaxation in each (24 atoms): 27 s on 4 vCPUs (AMD EPYC)", "time_is_shared_with": ["PET-MAD", "PET-OMATPES", "PET-OMat"]}, {"method": "PET-MAD (a learned potential that was trained on r²SCAN), at its own relaxed structure and not DFT's", "program": "UPET 0.3.1; MACE 0.3.16; ASE 3.30", "values": {"formation energy": -0.885}, "minus_measured": {"formation energy": -0.269}, "vCPU_hours": 0.21, "longest_run": "The learned potentials MACE-MPA-0, PET-MAD, PET-OMat and PET-OMATPES, relaxation in each (24 atoms): 27 s on 4 vCPUs (AMD EPYC)", "time_is_shared_with": ["PET-OMATPES", "PET-OMat", "MACE-MPA-0"]}, {"method": "PET-OMat (a learned potential that was trained on PBE), at its own relaxed structure and not DFT's", "program": "UPET 0.3.1; MACE 0.3.16; ASE 3.30", "values": {"formation energy": -0.818}, "minus_measured": {"formation energy": -0.202}, "vCPU_hours": 0.21, "longest_run": "The learned potentials MACE-MPA-0, PET-MAD, PET-OMat and PET-OMATPES, relaxation in each (24 atoms): 27 s on 4 vCPUs (AMD EPYC)", "time_is_shared_with": ["PET-MAD", "PET-OMATPES", "MACE-MPA-0"]}, {"method": "PET-OMATPES (a learned potential that was trained on r²SCAN), at its own relaxed structure and not DFT's", "program": "UPET 0.3.1; MACE 0.3.16; ASE 3.30", "values": {"formation energy": -0.878}, "minus_measured": {"formation energy": -0.262}, "vCPU_hours": 0.21, "longest_run": "The learned potentials MACE-MPA-0, PET-MAD, PET-OMat and PET-OMATPES, relaxation in each (24 atoms): 27 s on 4 vCPUs (AMD EPYC)", "time_is_shared_with": ["PET-MAD", "PET-OMat", "MACE-MPA-0"]}], "the local density approximation": [{"method": "LDA", "program": "our DFT code", "notes": ["Its PAW files were made for PBE, and in tests two programs' LDA formation energies typically differed by 0.01 eV per atom, and by 0.02 in oxides."], "values": {"formation energy": -0.815}, "minus_measured": {"formation energy": -0.199}, "volume_above_measured_percent": -2.2, "vCPU_hours": 0.046, "longest_run": "Our DFT code, LDA single point (6 atoms, 7×7×7 k-mesh, spin-polarised, light settings): 7 s on 4 vCPUs (AMD EPYC)"}], "GGAs": [{"method": "BLYP", "program": "our DFT code", "values": {"formation energy": -0.923}, "minus_measured": {"formation energy": -0.307}, "volume_above_measured_percent": 7.9, "vCPU_hours": 0.054, "longest_run": "Our DFT code, BLYP single point (6 atoms, 9×9×9 k-mesh): 10 s on 4 vCPUs (AMD EPYC)"}, {"method": "PBE", "program": "VASP 6.6.1", "values": {"formation energy": -0.811}, "minus_measured": {"formation energy": -0.195}, "volume_above_measured_percent": 3.2}, {"method": "PBE", "program": "our DFT code", "values": {"formation energy": -0.804}, "minus_measured": {"formation energy": -0.188}, "volume_above_measured_percent": 3.2, "vCPU_hours": 0.05, "longest_run": "Our DFT code, PBE single point (6 atoms, 9×9×9 k-mesh): 8 s on 4 vCPUs (AMD EPYC)"}, {"method": "PBEsol", "program": "our DFT code", "values": {"formation energy": -0.789}, "minus_measured": {"formation energy": -0.173}, "volume_above_measured_percent": -0.3, "vCPU_hours": 0.049, "longest_run": "Our DFT code, PBEsol single point (6 atoms, 7×7×7 k-mesh, spin-polarised, light settings): 8 s on 4 vCPUs (AMD EPYC)"}, {"method": "PBEsol", "program": "VASP 6.6.1", "values": {"formation energy": -0.789}, "minus_measured": {"formation energy": -0.173}, "volume_above_measured_percent": -0.3}, {"method": "revPBE", "program": "our DFT code", "values": {"formation energy": -0.797}, "minus_measured": {"formation energy": -0.181}, "volume_above_measured_percent": 4.5, "vCPU_hours": 0.05, "longest_run": "Our DFT code, revPBE relaxation (6 atoms, 7×7×7 k-mesh, 5 steps): 7 s on 4 vCPUs (AMD EPYC)"}, {"method": "RPBE", "program": "our DFT code", "values": {"formation energy": -0.795}, "minus_measured": {"formation energy": -0.179}, "volume_above_measured_percent": 5.0, "vCPU_hours": 0.052, "longest_run": "Our DFT code, RPBE single point with band energies (6 atoms, 432 k-points, bands at 72 k-points): 9 s on 4 vCPUs (AMD EPYC)"}], "GGAs with dispersion forces": [{"method": "BEEF-vdW", "program": "VASP 6.6.1", "values": {"formation energy": -0.81}, "minus_measured": {"formation energy": -0.194}, "volume_above_measured_percent": 4.1}, {"method": "optB86b-vdW", "program": "VASP 6.6.1", "values": {"formation energy": -0.823}, "minus_measured": {"formation energy": -0.207}, "volume_above_measured_percent": 1.5}, {"method": "PBE+D3", "program": "our DFT code", "values": {"formation energy": -0.796}, "minus_measured": {"formation energy": -0.18}, "volume_above_measured_percent": 0.5, "vCPU_hours": 0.051, "longest_run": "Our DFT code, PBE+D3 single point (6 atoms, 1,024 k-points): 8 s on 4 vCPUs (AMD EPYC)"}, {"method": "rev-vdW-DF2", "program": "VASP 6.6.1", "values": {"formation energy": -0.822}, "minus_measured": {"formation energy": -0.206}, "volume_above_measured_percent": 1.7}, {"method": "revPBE+D3", "program": "our DFT code", "values": {"formation energy": -0.771}, "minus_measured": {"formation energy": -0.155}, "volume_above_measured_percent": -0.7, "vCPU_hours": 0.052, "longest_run": "Our DFT code, revPBE+D3 single point (6 atoms, 1,024 k-points): 9 s on 4 vCPUs (AMD EPYC)"}, {"method": "rVV10", "program": "VASP 6.6.1", "values": {"formation energy": -0.807}, "minus_measured": {"formation energy": -0.191}, "volume_above_measured_percent": 6.2}, {"method": "vdW-DF-cx", "program": "VASP 6.6.1", "values": {"formation energy": -0.806}, "minus_measured": {"formation energy": -0.19}, "volume_above_measured_percent": 0.2}, {"method": "vdW-DF2", "program": "VASP 6.6.1", "values": {"formation energy": -0.91}, "minus_measured": {"formation energy": -0.294}, "volume_above_measured_percent": 11.3}, {"method": "vdW-DF3-opt2", "program": "VASP 6.6.1", "values": {"formation energy": -0.823}, "minus_measured": {"formation energy": -0.207}, "volume_above_measured_percent": 1.4}, {"method": "BEEF-vdW, with its ensemble's spread", "program": "VASP 6.6.1", "relaxed_again_from": "r²SCAN", "uncertainty_of_the_calculation": {"formation energy": 0.13}, "values": {"formation energy": -0.81}, "minus_measured": {"formation energy": -0.194}}], "meta-GGAs": [{"method": "LAK", "program": "VASP 6.6.1", "notes": ["Its formation energy is from hcp Y (space group P6_3/mmc, ferromagnetic in LAK, unlike the real metal) and fcc Ir (space group Fm-3m)."], "values": {"formation energy": -0.878}, "minus_measured": {"formation energy": -0.262}, "volume_above_measured_percent": 4.4}, {"method": "MS2", "program": "VASP 6.6.1", "notes": ["Its formation energy is from hcp Y (space group P6_3/mmc, ferromagnetic in MS2, unlike the real metal) and fcc Ir (space group Fm-3m)."], "values": {"formation energy": -0.76}, "minus_measured": {"formation energy": -0.144}, "volume_above_measured_percent": 0.0}, {"method": "revTPSS", "program": "VASP 6.6.1", "notes": ["In our tests this functional took one or more elements, which it isn't run on, to energies that seem too low by over 0.1 eV per atom. A compound could do the same."], "values": {"formation energy": -0.743}, "minus_measured": {"formation energy": -0.127}, "volume_above_measured_percent": 0.1}, {"method": "r²SCAN", "program": "our DFT code", "values": {"formation energy": -0.872, "cohesive energy": 7.0}, "minus_measured": {"formation energy": -0.256, "cohesive energy": 0.33}, "volume_above_measured_percent": 1.6, "vCPU_hours": 0.06, "longest_run": "Our DFT code, r²SCAN single point (6 atoms, 7×7×7 k-mesh, spin-polarised, light settings): 10 s on 4 vCPUs (AMD EPYC)"}, {"method": "r²SCAN", "program": "VASP 6.6.1", "values": {"formation energy": -0.874, "cohesive energy": 6.98}, "minus_measured": {"formation energy": -0.258, "cohesive energy": 0.31}, "volume_above_measured_percent": 1.6}, {"method": "r²SCAN", "program": "ABINIT 10.8.3", "values": {"formation energy": -0.881}, "minus_measured": {"formation energy": -0.265}, "volume_above_measured_percent": 1.8}, {"method": "r²SCAN+D3", "program": "our DFT code", "notes": ["Its formation energy is from hcp Y (space group P6_3/mmc, ferromagnetic in r²SCAN+D3, unlike the real metal; the moments lower it by about 40 meV per atom) and fcc Ir (space group Fm-3m)."], "values": {"formation energy": -0.871}, "minus_measured": {"formation energy": -0.255}, "volume_above_measured_percent": 0.4, "vCPU_hours": 0.063, "longest_run": "Our DFT code, r²SCAN+D3 single point (6 atoms, 1,024 k-points): 9 s on 4 vCPUs (AMD EPYC)"}, {"method": "r²SCAN+D4", "program": "our DFT code", "notes": ["Its formation energy is from hcp Y (space group P6_3/mmc, ferromagnetic in r²SCAN+D4, unlike the real metal; the moments lower it by about 40 meV per atom) and fcc Ir (space group Fm-3m)."], "values": {"formation energy": -0.865}, "minus_measured": {"formation energy": -0.249}, "volume_above_measured_percent": 0.7, "vCPU_hours": 0.063, "longest_run": "Our DFT code, r²SCAN+D4 single point (6 atoms, 1,024 k-points): 12 s on 4 vCPUs (AMD EPYC)"}, {"method": "r²SCAN+rVV10", "program": "our DFT code", "notes": ["Its formation energy is from hcp Y (space group P6_3/mmc, ferromagnetic in r²SCAN+rVV10, unlike the real metal; the moments lower it by about 40 meV per atom) and fcc Ir (space group Fm-3m)."], "values": {"formation energy": -0.852, "cohesive energy": 7.36}, "minus_measured": {"formation energy": -0.236, "cohesive energy": 0.69}, "volume_above_measured_percent": 0.6, "vCPU_hours": 0.071, "longest_run": "Our DFT code, r²SCAN+rVV10 single point (6 atoms, 7×7×7 k-mesh, spin-polarised, light settings): 11 s on 4 vCPUs (AMD EPYC)"}, {"method": "SCAN", "program": "VASP 6.6.1", "notes": ["Its formation energy is from hcp Y (space group P6_3/mmc, ferromagnetic in SCAN, unlike the real metal) and fcc Ir (space group Fm-3m)."], "values": {"formation energy": -0.96}, "minus_measured": {"formation energy": -0.344}, "volume_above_measured_percent": -0.6}, {"method": "r²SCAN+rVV10, corrected for spin–orbit coupling", "program": "our DFT code", "structure_from": "r²SCAN+rVV10", "spin_orbit_shift_from": {"formation energy": "r²SCAN+rVV10+SOC in our DFT code", "cohesive energy": "r²SCAN+rVV10+SOC in our DFT code"}, "notes": ["Its formation energy is from hcp Y (space group P6_3/mmc, ferromagnetic in r²SCAN+rVV10, unlike the real metal; the moments lower it by about 40 meV per atom) and fcc Ir (space group Fm-3m)."], "values": {"formation energy": -0.861, "cohesive energy": 6.87}, "minus_measured": {"formation energy": -0.245, "cohesive energy": 0.2}, "vCPU_hours": 0.044, "longest_run": "Our DFT code, r²SCAN+rVV10+SOC single point with density of states (6 atoms, 6×6×6 k-mesh, 12×12×12 k-mesh for the density of states): 10 s on 16 vCPUs (Intel Xeon)"}, {"method": "r²SCAN, corrected for spin–orbit coupling", "program": "our DFT code", "structure_from": "r²SCAN", "spin_orbit_shift_from": {"formation energy": "r²SCAN+SOC in our DFT code", "cohesive energy": "r²SCAN+SOC in our DFT code"}, "values": {"formation energy": -0.88, "cohesive energy": 6.5}, "minus_measured": {"formation energy": -0.264, "cohesive energy": -0.17}, "vCPU_hours": 0.04, "longest_run": "Our DFT code, r²SCAN+SOC single point with density of states (6 atoms, 6×6×6 k-mesh, 12×12×12 k-mesh for the density of states): 9 s on 16 vCPUs (Intel Xeon)"}], "hybrid functionals": [{"method": "B3LYP", "program": "our DFT code", "notes": ["Its formation energy is from hcp Y (space group P6_3/mmc, antiferromagnetic in the lowest state that our search found in B3LYP, unlike the real metal) and fcc Ir (space group Fm-3m)."], "values": {"formation energy": -1.012}, "minus_measured": {"formation energy": -0.396}, "volume_above_measured_percent": 4.8, "vCPU_hours": 0.7, "longest_run": "Our DFT code, B3LYP relaxation (6 atoms, 5×5×5 k-mesh, 5 steps): 59 s on 16 vCPUs (AMD EPYC)"}, {"method": "HSE06", "program": "our DFT code", "notes": ["Its formation energy is from hcp Y (space group P6_3/mmc, ferromagnetic in the lowest state that our search found in HSE06, unlike the real metal; the moments lower it by about 50 meV per atom) and fcc Ir (space group Fm-3m)."], "values": {"formation energy": -0.869}, "minus_measured": {"formation energy": -0.253}, "volume_above_measured_percent": 0.6, "vCPU_hours": 0.56, "longest_run": "Our DFT code, HSE06 relaxation (6 atoms, 5×5×5 k-mesh, 4 steps): 57 s on 16 vCPUs (Intel Xeon)"}, {"method": "HSE06", "program": "VASP 6.6.1", "notes": ["Its formation energy is from hcp Y (space group P6_3/mmc, ferromagnetic in the lowest state that our search found in HSE06, unlike the real metal; the moments lower it by about 50 meV per atom) and fcc Ir (space group Fm-3m)."], "values": {"formation energy": -0.889}, "minus_measured": {"formation energy": -0.273}, "volume_above_measured_percent": 0.7}, {"method": "HSE06+D3", "program": "our DFT code", "notes": ["Its formation energy is from hcp Y (space group P6_3/mmc, antiferromagnetic in the lowest state that our search found in HSE06+D3, unlike the real metal) and fcc Ir (space group Fm-3m)."], "values": {"formation energy": -0.891}, "minus_measured": {"formation energy": -0.275}, "volume_above_measured_percent": -3.1, "vCPU_hours": 0.59, "longest_run": "Our DFT code, HSE06+D3 relaxation (6 atoms, 5×5×5 k-mesh, 5 steps): 48 s on 16 vCPUs (AMD EPYC)"}, {"method": "HSEsol", "program": "our DFT code", "notes": ["Its formation energy is from hcp Y (space group P6_3/mmc, ferromagnetic in the lowest state that our search found in HSEsol, unlike the real metal) and fcc Ir (space group Fm-3m)."], "values": {"formation energy": -0.873}, "minus_measured": {"formation energy": -0.257}, "volume_above_measured_percent": -1.6, "vCPU_hours": 0.59, "longest_run": "Our DFT code, HSEsol relaxation (6 atoms, 5×5×5 k-mesh, 5 steps): 71 s on 16 vCPUs (Intel Xeon)"}, {"method": "PBE0", "program": "our DFT code", "notes": ["Its formation energy is from hcp Y (space group P6_3/mmc, ferromagnetic in the lowest state that our search found in PBE0, unlike the real metal) and fcc Ir (space group Fm-3m)."], "values": {"formation energy": -0.882}, "minus_measured": {"formation energy": -0.266}, "volume_above_measured_percent": 0.7, "vCPU_hours": 0.81, "longest_run": "Our DFT code, PBE0 single point (6 atoms, 5×5×5 k-mesh, spin-polarised): 73 s on 16 vCPUs (Intel Xeon)"}, {"method": "r²SCAN0", "program": "our DFT code", "notes": ["Its formation energy is from hcp Y (space group P6_3/mmc, antiferromagnetic in the lowest state that our search found in r²SCAN0, unlike the real metal) and fcc Ir (space group Fm-3m)."], "values": {"formation energy": -0.941}, "minus_measured": {"formation energy": -0.325}, "volume_above_measured_percent": -0.2, "vCPU_hours": 1.4, "longest_run": "Our DFT code, r²SCAN0 single point (6 atoms, 5×5×5 k-mesh, spin-polarised): 2.7 min on 16 vCPUs (Intel Xeon)"}, {"method": "r²SCANh", "program": "our DFT code", "notes": ["Its formation energy is from hcp Y (space group P6_3/mmc, ferromagnetic in the lowest state that our search found in r²SCANh, unlike the real metal; the moments lower it by about 75 meV per atom) and fcc Ir (space group Fm-3m)."], "values": {"formation energy": -0.902}, "minus_measured": {"formation energy": -0.286}, "volume_above_measured_percent": 0.9, "vCPU_hours": 1.3, "longest_run": "Our DFT code, r²SCANh relaxation (6 atoms, 5×5×5 k-mesh, 4 steps): 2.2 min on 16 vCPUs (Intel Xeon)"}, {"method": "HSE06, corrected for spin–orbit coupling", "program": "our DFT code", "structure_from": "HSE06", "spin_orbit_shift_from": {"formation energy": "r²SCAN+SOC in our DFT code"}, "notes": ["Its formation energy is from hcp Y (space group P6_3/mmc, ferromagnetic in the lowest state that our search found in HSE06, unlike the real metal; the moments lower it by about 50 meV per atom) and fcc Ir (space group Fm-3m)."], "values": {"formation energy": -0.876}, "minus_measured": {"formation energy": -0.26}, "vCPU_hours": 0.027, "longest_run": "Our DFT code, r²SCAN+SOC single point with density of states (6 atoms, 6×6×6 k-mesh, 12×12×12 k-mesh for the density of states): 6 s on 16 vCPUs (Intel Xeon)"}], "the RPA": [{"method": "RPA", "program": "VASP 6.6.1", "structure_from": "r²SCAN", "uncertainty_of_the_calculation": {"formation energy": 0.04, "cohesive energy": 0.2}, "notes": ["The RPA's orbitals, r²SCAN's and not PBEsol's, were chosen here partly because they matched measured energies and volumes slightly better, in tests that may have included this crystal."], "values": {"formation energy": -0.8, "cohesive energy": 7.06}, "minus_measured": {"formation energy": -0.18, "cohesive energy": 0.39}}]}, "without_a_value": [{"methods": ["AM05 in VASP"], "why": "Our set-up doesn't run it."}, {"methods": ["optB88-vdW in VASP"], "why": "Our set-up doesn't run it."}, {"methods": ["r²SCAN-L in VASP"], "why": "Our set-up doesn't run it."}, {"methods": ["OFR2 in VASP"], "why": "Our set-up doesn't run it."}, {"methods": ["AFQMC on cohesion, on r²SCAN in our DFT code"], "why": "Our set-up doesn't run it: As it's set up here, AFQMC walks closed shells at one k-point, so it takes only an insulator without moments, and this crystal isn't one."}, {"methods": ["diffusion Monte Carlo on cohesion, on r²SCAN in our DFT code"], "why": "Our set-up doesn't run it: As it's set up here, diffusion Monte Carlo takes only an insulator without moments, and this crystal isn't one."}]}